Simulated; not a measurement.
{"formula": "TmTe", "space_group": "Fm-3m", "property": "cell", "units": {"volume": "Å³ per atom", "a": "Å"}, "notes": ["The measured volume is a single paper's, mostly at room temperature, and other papers' can differ from it by 1 or 2%.", "A calculated cell leaves out zero-point and thermal expansion, unless its method names them.", "The starting structure is a measured one from the Crystallography Open Database, with 2 atoms in the primitive cell.", "Its ground states have the 4f electrons of Tm in the valence, without multiplets, so a moment is a spin moment alone. The real Tm²⁺ ion also has a larger orbital moment.", "The ground states with a U are in r²SCAN+U (U = 5 eV on Tm), LDA+U (U = 5 eV on Tm), PBE+U (U = 5 eV on Tm) and PBEsol+U (U = 5 eV on Tm).", "Each ground state has the lowest of a few collinear magnetic orders, which needn't be the real crystal's.", "A method without structure_from relaxed the crystal itself. Its time sums all of its runs on this crystal, with any search of magnetic orders. A method with structure_from starts from that ground state, whose runs its time leaves out, and so does one with relaxed_again_from, which then relaxes the crystal by its own method. Runs on elements and free atoms, which many crystals share, are mostly left out too. Machines differ, so like runs' times can differ severalfold. K-points are counted before symmetry."], "notes_on_several_methods": [{"methods": ["LDA", "BLYP", "PBE", "PBEsol", "revPBE", "RPBE", "r²SCAN", "r²SCAN+rVV10"], "note": "The ground state's runs didn't search the filling of the open d or f shell, so a state of lower energy, perhaps with a gap, may have been missed."}], "measured": [{"quantity": "volume", "value": 31.82, "conditions": "at an unlisted temperature", "source": "Abdusalyamova et al., Journal of Alloys and Compounds 205, 107, 1994; COD 1539394"}, {"quantity": "a", "value": 6.338, "conditions": "at an unlisted temperature", "source": "Abdusalyamova et al., Journal of Alloys and Compounds 205, 107, 1994; COD 1539394"}], "calculated": {"the local density approximation": [{"method": "LDA", "program": "dft", "values": {"volume": 27.91, "a": 6.067}, "minus_measured": {"volume": -3.91, "a": -0.271}, "volume_above_measured_percent": -12.3, "magnetic_order": "ferromagnetic", "vCPU_hours": 0.97, "longest_run": "LDA single point (8 atoms, 256 k-points, spin-polarised, light settings): 4.9 min on 4 vCPUs (Intel Xeon)"}], "GGAs": [{"method": "BLYP", "program": "dft", "values": {"volume": 33.63, "a": 6.456}, "minus_measured": {"volume": 1.81, "a": 0.118}, "volume_above_measured_percent": 5.7, "magnetic_order": "ferromagnetic, undecided", "vCPU_hours": 3.7, "longest_run": "BLYP single point (8 atoms, 1,024 k-points, spin-polarised): 6.4 min on 16 vCPUs (Intel Xeon)"}, {"method": "PBE", "program": "dft", "values": {"volume": 31.09, "a": 6.289}, "minus_measured": {"volume": -0.73, "a": -0.049}, "volume_above_measured_percent": -2.3, "magnetic_order": "ferromagnetic", "vCPU_hours": 1.5, "longest_run": "PBE single point (8 atoms, 864 k-points, spin-polarised): 3.1 min on 16 vCPUs (Intel Xeon)"}, {"method": "PBEsol", "program": "dft", "values": {"volume": 29.08, "a": 6.15}, "minus_measured": {"volume": -2.74, "a": -0.188}, "volume_above_measured_percent": -8.6, "magnetic_order": "ferromagnetic", "vCPU_hours": 3.1, "longest_run": "PBEsol single point (8 atoms, 256 k-points, spin-polarised, light settings): 9.9 min on 4 vCPUs (Intel Xeon)"}, {"method": "revPBE", "program": "dft", "values": {"volume": 32.29, "a": 6.369}, "minus_measured": {"volume": 0.47, "a": 0.031}, "volume_above_measured_percent": 1.5, "magnetic_order": "ferromagnetic, undecided", "vCPU_hours": 1.2, "longest_run": "revPBE single point (8 atoms, 256 k-points, spin-polarised, light settings): 3.1 min on 4 vCPUs (Intel Xeon)"}, {"method": "RPBE", "program": "dft", "values": {"volume": 32.75, "a": 6.399}, "minus_measured": {"volume": 0.93, "a": 0.061}, "volume_above_measured_percent": 2.9, "magnetic_order": "ferromagnetic, undecided", "vCPU_hours": 0.84, "longest_run": "RPBE single point (4 atoms, 512 k-points, spin-polarised, light settings): 1.8 min on 4 vCPUs (Intel Xeon)"}], "meta-GGAs": [{"method": "r²SCAN", "program": "dft", "values": {"volume": 30.6, "a": 6.256}, "minus_measured": {"volume": -1.22, "a": -0.082}, "volume_above_measured_percent": -3.8, "magnetic_order": "antiferromagnetic", "vCPU_hours": 3.6, "longest_run": "r²SCAN single point (4 atoms, 512 k-points, spin-polarised, light settings): 5.8 min on 4 vCPUs (Intel Xeon)"}, {"method": "r²SCAN+rVV10", "program": "dft", "values": {"volume": 29.89, "a": 6.207}, "minus_measured": {"volume": -1.93, "a": -0.131}, "volume_above_measured_percent": -6.1, "magnetic_order": "antiferromagnetic, undecided", "vCPU_hours": 11, "longest_run": "r²SCAN+rVV10 single point (4 atoms, 2,048 k-points, spin-polarised): 6.8 min on 16 vCPUs (AMD EPYC)"}], "functionals with a Hubbard U": [{"method": "LDA+U", "program": "dft", "values": {"volume": 29.56, "a": 6.184}, "minus_measured": {"volume": -2.26, "a": -0.154}, "volume_above_measured_percent": -7.1, "magnetic_order": "ferromagnetic, undecided", "vCPU_hours": 1.1, "longest_run": "LDA+U relaxation (2 atoms, 12×12×12 k-mesh, spin-polarised, 7 steps): 2.0 min on 4 vCPUs (Intel Xeon)"}, {"method": "PBE+U", "program": "dft", "values": {"volume": 32.9, "a": 6.408}, "minus_measured": {"volume": 1.08, "a": 0.07}, "volume_above_measured_percent": 3.4, "magnetic_order": "ferromagnetic, undecided", "vCPU_hours": 0.11, "longest_run": "PBE+U relaxation (2 atoms, 12×12×12 k-mesh, spin-polarised, 7 steps): 25 s on 4 vCPUs (AMD EPYC)"}, {"method": "PBEsol+U", "program": "dft", "values": {"volume": 30.84, "a": 6.272}, "minus_measured": {"volume": -0.98, "a": -0.066}, "volume_above_measured_percent": -3.1, "magnetic_order": "ferromagnetic, undecided", "vCPU_hours": 0.43, "longest_run": "PBEsol+U single point (8 atoms, 216 k-points, spin-polarised): 1.9 min on 4 vCPUs (Intel Xeon)"}, {"method": "r²SCAN+U", "program": "dft", "values": {"volume": 32.35, "a": 6.372}, "minus_measured": {"volume": 0.53, "a": 0.034}, "volume_above_measured_percent": 1.6, "magnetic_order": "ferromagnetic, undecided", "vCPU_hours": 0.5, "longest_run": "r²SCAN+U relaxation (2 atoms, 12×12×12 k-mesh, spin-polarised, 7 steps): 82 s on 4 vCPUs (Intel Xeon)"}], "hybrid functionals": [{"method": "B3LYP", "program": "dft", "values": {"volume": 34.57, "a": 6.515}, "minus_measured": {"volume": 2.75, "a": 0.177}, "volume_above_measured_percent": 8.6, "magnetic_order": "antiferromagnetic, undecided", "vCPU_hours": 39, "longest_run": "B3LYP relaxation (8 atoms, 128 k-points, spin-polarised, 5 steps): 25 min on 32 vCPUs (Intel Xeon)"}, {"method": "HSE06", "program": "dft", "values": {"volume": 32.98, "a": 6.413}, "minus_measured": {"volume": 1.16, "a": 0.075}, "volume_above_measured_percent": 3.6, "magnetic_order": "antiferromagnetic, undecided", "vCPU_hours": 48, "longest_run": "HSE06 relaxation (8 atoms, 128 k-points, spin-polarised, 5 steps): 30 min on 32 vCPUs (Intel Xeon)"}, {"method": "HSEsol", "program": "dft", "values": {"volume": 31.63, "a": 6.325}, "minus_measured": {"volume": -0.19, "a": -0.013}, "volume_above_measured_percent": -0.6, "magnetic_order": "antiferromagnetic, undecided", "vCPU_hours": 29, "longest_run": "HSEsol relaxation (8 atoms, 128 k-points, spin-polarised, 4 steps): 11 min on 32 vCPUs (Intel Xeon)"}, {"method": "PBE0", "program": "dft", "values": {"volume": 32.98, "a": 6.414}, "minus_measured": {"volume": 1.16, "a": 0.076}, "volume_above_measured_percent": 3.6, "magnetic_order": "antiferromagnetic, undecided", "vCPU_hours": 50, "longest_run": "PBE0 relaxation (8 atoms, 128 k-points, spin-polarised, 5 steps): 39 min on 32 vCPUs (Intel Xeon)"}, {"method": "r²SCAN0", "program": "dft", "values": {"volume": 32.73, "a": 6.397}, "minus_measured": {"volume": 0.91, "a": 0.059}, "volume_above_measured_percent": 2.8, "magnetic_order": "antiferromagnetic, undecided", "vCPU_hours": 35, "longest_run": "r²SCAN0 relaxation (8 atoms, 128 k-points, spin-polarised, 5 steps): 23 min on 32 vCPUs (Intel Xeon)"}, {"method": "r²SCANh", "program": "dft", "values": {"volume": 31.67, "a": 6.328}, "minus_measured": {"volume": -0.15, "a": -0.01}, "volume_above_measured_percent": -0.5, "magnetic_order": "ferrimagnetic, undecided", "vCPU_hours": 39, "longest_run": "r²SCANh relaxation (8 atoms, 128 k-points, spin-polarised, 4 steps): 30 min on 32 vCPUs (Intel Xeon)", "notes_on_the_results": {"notes": ["Its ground state is ferrimagnetic by opposed spins, unequal in size or number, on sites that are all alike in the starting structure."]}}]}}